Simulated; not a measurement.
{"formula": "PbS", "space_group": "Fm-3m", "property": "sound and Debye temperature", "units": {"longitudinal speed of sound": "km/s", "transverse speed of sound": "km/s"}, "notes": ["The starting structure is a measured one from the Crystallography Open Database, with 2 atoms in the primitive cell.", "A method without structure_from relaxed the crystal itself. Its time sums all of its runs on this crystal, with any search of magnetic orders. A method with structure_from starts from that ground state, whose runs its time leaves out, and so does one with relaxed_again_from, which then relaxes the crystal by its own method. Runs on elements and free atoms, which many crystals share, are mostly left out too. Machines differ, so like runs' times can differ severalfold. K-points are counted before symmetry."], "measured": [{"quantity": "longitudinal speed of sound", "value": 3.65, "conditions": "from the elastic moduli and density", "source": "assessed by Schmitt, Treatise on Geophysics, 2015"}, {"quantity": "transverse speed of sound", "value": 2.05, "conditions": "from the shear modulus and density", "source": "assessed by Schmitt, Treatise on Geophysics, 2015"}], "calculated": {"the local density approximation": [{"method": "LDA, from the elastic constants", "program": "our DFT code", "structure_from": "LDA", "calculation": "Christoffel's equation for sound", "values": {"longitudinal speed of sound": 3.69, "transverse speed of sound": 2.04}, "minus_measured": {"longitudinal speed of sound": 0.04, "transverse speed of sound": -0.01}, "vCPU_hours": 0.0067, "longest_run": "Our DFT code, LDA relaxation in a fixed cell for the elastic constants (2 atoms, 1,024 k-points, 1 step): 3 s on 4 vCPUs (Intel Xeon)"}], "GGAs": [{"method": "AM05, from the elastic constants", "program": "VASP 6.6.1", "structure_from": "AM05", "calculation": "Christoffel's equation for sound", "values": {"longitudinal speed of sound": 3.64, "transverse speed of sound": 2.06}, "minus_measured": {"longitudinal speed of sound": -0.01, "transverse speed of sound": 0.01}}, {"method": "BLYP, from the elastic constants", "program": "our DFT code", "structure_from": "BLYP", "calculation": "Christoffel's equation for sound", "values": {"longitudinal speed of sound": 3.48, "transverse speed of sound": 2.01}, "minus_measured": {"longitudinal speed of sound": -0.17, "transverse speed of sound": -0.04}, "vCPU_hours": 0.0044, "longest_run": "Our DFT code, BLYP relaxation in a fixed cell for the elastic constants (2 atoms, 7×7×7 k-mesh, 1 step): 2 s on 4 vCPUs (Intel Xeon)"}, {"method": "PBE, from the elastic constants", "program": "our DFT code", "structure_from": "PBE", "calculation": "Christoffel's equation for sound", "values": {"longitudinal speed of sound": 3.57, "transverse speed of sound": 2.03}, "minus_measured": {"longitudinal speed of sound": -0.08, "transverse speed of sound": -0.02}, "vCPU_hours": 0.01, "longest_run": "Our DFT code, PBE relaxation in a fixed cell for the elastic constants (2 atoms, 1,024 k-points, 1 step): 5 s on 4 vCPUs (AMD EPYC)"}, {"method": "PBEsol, from the elastic constants", "program": "our DFT code", "structure_from": "PBEsol", "calculation": "Christoffel's equation for sound", "values": {"longitudinal speed of sound": 3.67, "transverse speed of sound": 2.06}, "minus_measured": {"longitudinal speed of sound": 0.02, "transverse speed of sound": 0.01}, "vCPU_hours": 0.0056, "longest_run": "Our DFT code, PBEsol relaxation in a fixed cell for the elastic constants (2 atoms, 1,024 k-points, 1 step): 3 s on 4 vCPUs (Intel Xeon)"}, {"method": "revPBE, from the elastic constants", "program": "our DFT code", "structure_from": "revPBE", "calculation": "Christoffel's equation for sound", "values": {"longitudinal speed of sound": 3.49, "transverse speed of sound": 2.01}, "minus_measured": {"longitudinal speed of sound": -0.16, "transverse speed of sound": -0.04}, "vCPU_hours": 0.0067, "longest_run": "Our DFT code, revPBE relaxation in a fixed cell for the elastic constants (2 atoms, 1,024 k-points, 1 step): 3 s on 4 vCPUs (Intel Xeon)"}, {"method": "RPBE, from the elastic constants", "program": "our DFT code", "structure_from": "RPBE", "calculation": "Christoffel's equation for sound", "values": {"longitudinal speed of sound": 3.47, "transverse speed of sound": 2.0}, "minus_measured": {"longitudinal speed of sound": -0.18, "transverse speed of sound": -0.05}, "vCPU_hours": 0.0056, "longest_run": "Our DFT code, RPBE relaxation in a fixed cell for the elastic constants (2 atoms, 1,024 k-points, 1 step): 3 s on 4 vCPUs (Intel Xeon)"}], "GGAs with dispersion forces": [{"method": "BEEF-vdW, from the elastic constants", "program": "VASP 6.6.1", "structure_from": "BEEF-vdW", "calculation": "Christoffel's equation for sound", "values": {"longitudinal speed of sound": 3.53, "transverse speed of sound": 2.02}, "minus_measured": {"longitudinal speed of sound": -0.12, "transverse speed of sound": -0.03}}, {"method": "optB86b-vdW, from the elastic constants", "program": "VASP 6.6.1", "structure_from": "optB86b-vdW", "calculation": "Christoffel's equation for sound", "values": {"longitudinal speed of sound": 3.65, "transverse speed of sound": 2.06}, "minus_measured": {"longitudinal speed of sound": 0.0, "transverse speed of sound": 0.01}}, {"method": "optB88-vdW, from the elastic constants", "program": "VASP 6.6.1", "structure_from": "optB88-vdW", "calculation": "Christoffel's equation for sound", "values": {"longitudinal speed of sound": 3.63, "transverse speed of sound": 2.05}, "minus_measured": {"longitudinal speed of sound": -0.02, "transverse speed of sound": 0.0}}, {"method": "PBE+D3, from the elastic constants", "program": "our DFT code", "structure_from": "PBE+D3", "calculation": "Christoffel's equation for sound", "values": {"longitudinal speed of sound": 3.64, "transverse speed of sound": 2.06}, "minus_measured": {"longitudinal speed of sound": -0.01, "transverse speed of sound": 0.01}, "vCPU_hours": 0.012, "longest_run": "Our DFT code, PBE+D3 relaxation in a fixed cell for the elastic constants (2 atoms, 1,024 k-points, 1 step): 9 s on 4 vCPUs (Intel Xeon)"}, {"method": "rev-vdW-DF2, from the elastic constants", "program": "VASP 6.6.1", "structure_from": "rev-vdW-DF2", "calculation": "Christoffel's equation for sound", "values": {"longitudinal speed of sound": 3.63, "transverse speed of sound": 2.06}, "minus_measured": {"longitudinal speed of sound": -0.02, "transverse speed of sound": 0.01}}, {"method": "revPBE+D3, from the elastic constants", "program": "our DFT code", "structure_from": "revPBE+D3", "calculation": "Christoffel's equation for sound", "values": {"longitudinal speed of sound": 3.61, "transverse speed of sound": 2.04}, "minus_measured": {"longitudinal speed of sound": -0.04, "transverse speed of sound": -0.01}, "vCPU_hours": 0.0044, "longest_run": "Our DFT code, revPBE+D3 relaxation in a fixed cell for the elastic constants (2 atoms, 1,024 k-points, 1 step): 2 s on 4 vCPUs (Intel Xeon)"}, {"method": "rVV10, from the elastic constants", "program": "VASP 6.6.1", "structure_from": "rVV10", "calculation": "Christoffel's equation for sound", "values": {"longitudinal speed of sound": 3.65, "transverse speed of sound": 2.05}, "minus_measured": {"longitudinal speed of sound": 0.0, "transverse speed of sound": 0.0}}, {"method": "vdW-DF-cx, from the elastic constants", "program": "VASP 6.6.1", "structure_from": "vdW-DF-cx", "calculation": "Christoffel's equation for sound", "values": {"longitudinal speed of sound": 3.68, "transverse speed of sound": 2.06}, "minus_measured": {"longitudinal speed of sound": 0.03, "transverse speed of sound": 0.01}}, {"method": "vdW-DF2, from the elastic constants", "program": "VASP 6.6.1", "structure_from": "vdW-DF2", "calculation": "Christoffel's equation for sound", "values": {"longitudinal speed of sound": 3.51, "transverse speed of sound": 2.01}, "minus_measured": {"longitudinal speed of sound": -0.14, "transverse speed of sound": -0.04}}, {"method": "vdW-DF3-opt2, from the elastic constants", "program": "VASP 6.6.1", "structure_from": "vdW-DF3-opt2", "calculation": "Christoffel's equation for sound", "values": {"longitudinal speed of sound": 3.65, "transverse speed of sound": 2.06}, "minus_measured": {"longitudinal speed of sound": 0.0, "transverse speed of sound": 0.01}}], "meta-GGAs": [{"method": "LAK, from the elastic constants", "program": "VASP 6.6.1", "structure_from": "LAK", "calculation": "Christoffel's equation for sound", "values": {"longitudinal speed of sound": 3.63, "transverse speed of sound": 2.06}, "minus_measured": {"longitudinal speed of sound": -0.02, "transverse speed of sound": 0.01}}, {"method": "MS2, from the elastic constants", "program": "VASP 6.6.1", "structure_from": "MS2", "calculation": "Christoffel's equation for sound", "values": {"longitudinal speed of sound": 3.67, "transverse speed of sound": 2.05}, "minus_measured": {"longitudinal speed of sound": 0.02, "transverse speed of sound": 0.0}}, {"method": "OFR2, from the elastic constants", "program": "VASP 6.6.1", "structure_from": "OFR2", "calculation": "Christoffel's equation for sound", "values": {"longitudinal speed of sound": 3.7, "transverse speed of sound": 2.07}, "minus_measured": {"longitudinal speed of sound": 0.05, "transverse speed of sound": 0.02}}, {"method": "revTPSS, from the elastic constants", "program": "VASP 6.6.1", "structure_from": "revTPSS", "calculation": "Christoffel's equation for sound", "values": {"longitudinal speed of sound": 3.59, "transverse speed of sound": 2.0}, "minus_measured": {"longitudinal speed of sound": -0.06, "transverse speed of sound": -0.05}}, {"method": "r²SCAN+D3, from the elastic constants", "program": "our DFT code", "structure_from": "r²SCAN+D3", "calculation": "Christoffel's equation for sound", "values": {"longitudinal speed of sound": 3.72, "transverse speed of sound": 2.1}, "minus_measured": {"longitudinal speed of sound": 0.07, "transverse speed of sound": 0.05}, "vCPU_hours": 0.012, "longest_run": "Our DFT code, r²SCAN+D3 relaxation in a fixed cell for the elastic constants (2 atoms, 1,024 k-points, 1 step): 6 s on 4 vCPUs (Intel Xeon)"}, {"method": "r²SCAN+D4, from the elastic constants", "program": "our DFT code", "structure_from": "r²SCAN+D4", "calculation": "Christoffel's equation for sound", "values": {"longitudinal speed of sound": 3.69, "transverse speed of sound": 2.09}, "minus_measured": {"longitudinal speed of sound": 0.04, "transverse speed of sound": 0.04}, "vCPU_hours": 0.017, "longest_run": "Our DFT code, r²SCAN+D4 relaxation in a fixed cell for the elastic constants (2 atoms, 1,024 k-points, 1 step): 6 s on 4 vCPUs (Intel Xeon)"}, {"method": "r²SCAN+rVV10, from the elastic constants", "program": "our DFT code", "structure_from": "r²SCAN+rVV10", "calculation": "Christoffel's equation for sound", "values": {"longitudinal speed of sound": 3.72, "transverse speed of sound": 2.09}, "minus_measured": {"longitudinal speed of sound": 0.07, "transverse speed of sound": 0.04}, "vCPU_hours": 0.017, "longest_run": "Our DFT code, r²SCAN+rVV10 relaxation in a fixed cell for the elastic constants (2 atoms, 1,024 k-points, 1 step): 8 s on 4 vCPUs (Intel Xeon)"}, {"method": "r²SCAN, from the elastic constants", "program": "our DFT code", "structure_from": "r²SCAN", "calculation": "Christoffel's equation for sound", "values": {"longitudinal speed of sound": 3.67, "transverse speed of sound": 2.08}, "minus_measured": {"longitudinal speed of sound": 0.02, "transverse speed of sound": 0.03}, "vCPU_hours": 0.0078, "longest_run": "Our DFT code, r²SCAN relaxation in a fixed cell for the elastic constants (2 atoms, 7×7×7 k-mesh, 1 step): 4 s on 4 vCPUs (Intel Xeon)"}, {"method": "r²SCAN, from the elastic constants", "program": "VASP 6.6.1", "structure_from": "r²SCAN", "calculation": "Christoffel's equation for sound", "values": {"longitudinal speed of sound": 3.68, "transverse speed of sound": 2.08}, "minus_measured": {"longitudinal speed of sound": 0.03, "transverse speed of sound": 0.03}}, {"method": "SCAN, from the elastic constants", "program": "VASP 6.6.1", "structure_from": "SCAN", "calculation": "Christoffel's equation for sound", "values": {"longitudinal speed of sound": 3.65, "transverse speed of sound": 2.11}, "minus_measured": {"longitudinal speed of sound": 0.0, "transverse speed of sound": 0.06}}]}}